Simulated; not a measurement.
{"formula": "Pb4Ga4GeS12", "space_group": "P-42_1c", "property": "cell", "units": {"volume": "Å³ per atom", "a": "Å", "c": "Å"}, "notes": ["The measured volume is a single paper's, mostly at room temperature, and other papers' can differ from it by 1 or 2%.", "A calculated cell leaves out zero-point and thermal expansion, unless its method names them.", "The starting structure is a measured one from the Crystallography Open Database, with 42 atoms in the primitive cell.", "A method without structure_from relaxed the crystal itself. Its time sums all of its runs on this crystal, with any search of magnetic orders. A method with structure_from starts from that ground state, whose runs its time leaves out, and so does one with relaxed_again_from, which then relaxes the crystal by its own method. Runs on elements and free atoms, which many crystals share, are mostly left out too. Machines differ, so like runs' times can differ severalfold. K-points are counted before symmetry."], "measured": [{"quantity": "volume", "value": 23.43, "conditions": "at an unlisted temperature", "source": "Chen et al., Inorganic Chemistry, 2013; COD 4335589"}, {"quantity": "a", "value": 12.673, "conditions": "at an unlisted temperature", "source": "Chen et al., Inorganic Chemistry, 2013; COD 4335589"}, {"quantity": "c", "value": 6.128, "conditions": "at an unlisted temperature", "source": "Chen et al., Inorganic Chemistry, 2013; COD 4335589"}], "calculated": {"the local density approximation": [{"method": "LDA", "program": "our DFT code", "values": {"volume": 22.06, "a": 12.513, "c": 5.919}, "minus_measured": {"volume": -1.37, "a": -0.16, "c": -0.209}, "volume_above_measured_percent": -5.8, "vCPU_hours": 0.75, "longest_run": "Our DFT code, LDA single point (42 atoms, 12 k-points, spin-polarised): 50 s on 4 vCPUs (AMD EPYC)"}], "GGAs": [{"method": "AM05", "program": "VASP 6.6.1", "values": {"volume": 23.95, "a": 12.788, "c": 6.151}, "minus_measured": {"volume": 0.52, "a": 0.115, "c": 0.023}, "volume_above_measured_percent": 2.2}, {"method": "BLYP", "program": "our DFT code", "values": {"volume": 27.69, "a": 13.285, "c": 6.59}, "minus_measured": {"volume": 4.26, "a": 0.612, "c": 0.462}, "volume_above_measured_percent": 18.2, "vCPU_hours": 0.56, "longest_run": "Our DFT code, BLYP single point (42 atoms, 12 k-points, spin-polarised): 54 s on 4 vCPUs (AMD EPYC)"}, {"method": "PBE", "program": "VASP 6.6.1", "values": {"volume": 25.13, "a": 12.959, "c": 6.284}, "minus_measured": {"volume": 1.7, "a": 0.286, "c": 0.156}, "volume_above_measured_percent": 7.2}, {"method": "PBE", "program": "our DFT code", "values": {"volume": 25.07, "a": 12.948, "c": 6.281}, "minus_measured": {"volume": 1.64, "a": 0.275, "c": 0.153}, "volume_above_measured_percent": 7.0, "vCPU_hours": 0.58, "longest_run": "Our DFT code, PBE single point (42 atoms, 12 k-points, spin-polarised): 60 s on 4 vCPUs (AMD EPYC)"}, {"method": "PBEsol", "program": "our DFT code", "values": {"volume": 23.01, "a": 12.668, "c": 6.023}, "minus_measured": {"volume": -0.42, "a": -0.005, "c": -0.105}, "volume_above_measured_percent": -1.8, "vCPU_hours": 0.73, "longest_run": "Our DFT code, PBEsol single point (42 atoms, 12 k-points, spin-polarised): 53 s on 4 vCPUs (AMD EPYC)"}, {"method": "PBEsol", "program": "VASP 6.6.1", "values": {"volume": 23.09, "a": 12.69, "c": 6.023}, "minus_measured": {"volume": -0.34, "a": 0.017, "c": -0.105}, "volume_above_measured_percent": -1.4}, {"method": "revPBE", "program": "our DFT code", "values": {"volume": 26.78, "a": 13.162, "c": 6.494}, "minus_measured": {"volume": 3.35, "a": 0.489, "c": 0.366}, "volume_above_measured_percent": 14.3, "vCPU_hours": 0.77, "longest_run": "Our DFT code, revPBE single point with band energies (42 atoms, 8 k-points, bands at 33 k-points): 60 s on 16 vCPUs (AMD EPYC)"}, {"method": "RPBE", "program": "our DFT code", "values": {"volume": 27.46, "a": 13.248, "c": 6.57}, "minus_measured": {"volume": 4.03, "a": 0.575, "c": 0.442}, "volume_above_measured_percent": 17.2, "vCPU_hours": 0.73, "longest_run": "Our DFT code, RPBE single point with band energies (42 atoms, 8 k-points, bands at 32 k-points): 67 s on 16 vCPUs (AMD EPYC)"}], "GGAs with dispersion forces": [{"method": "BEEF-vdW", "program": "VASP 6.6.1", "values": {"volume": 25.48, "a": 13.034, "c": 6.3}, "minus_measured": {"volume": 2.05, "a": 0.361, "c": 0.172}, "volume_above_measured_percent": 8.7}, {"method": "optB86b-vdW", "program": "VASP 6.6.1", "values": {"volume": 23.52, "a": 12.75, "c": 6.077}, "minus_measured": {"volume": 0.09, "a": 0.077, "c": -0.051}, "volume_above_measured_percent": 0.4}, {"method": "optB88-vdW", "program": "VASP 6.6.1", "values": {"volume": 24.06, "a": 12.833, "c": 6.137}, "minus_measured": {"volume": 0.63, "a": 0.16, "c": 0.009}, "volume_above_measured_percent": 2.7}, {"method": "PBE+D3", "program": "our DFT code", "values": {"volume": 23.15, "a": 12.689, "c": 6.04}, "minus_measured": {"volume": -0.28, "a": 0.016, "c": -0.088}, "volume_above_measured_percent": -1.2, "vCPU_hours": 0.78, "longest_run": "Our DFT code, PBE+D3 single point (42 atoms, 12 k-points, spin-polarised): 59 s on 4 vCPUs (AMD EPYC)"}, {"method": "rev-vdW-DF2", "program": "VASP 6.6.1", "values": {"volume": 23.68, "a": 12.776, "c": 6.093}, "minus_measured": {"volume": 0.25, "a": 0.103, "c": -0.035}, "volume_above_measured_percent": 1.0}, {"method": "revPBE+D3", "program": "our DFT code", "values": {"volume": 22.64, "a": 12.597, "c": 5.993}, "minus_measured": {"volume": -0.79, "a": -0.076, "c": -0.135}, "volume_above_measured_percent": -3.4, "vCPU_hours": 0.68, "longest_run": "Our DFT code, revPBE+D3 single point (42 atoms, 12 k-points, spin-polarised): 60 s on 4 vCPUs (AMD EPYC)"}, {"method": "rVV10", "program": "VASP 6.6.1", "values": {"volume": 24.26, "a": 12.882, "c": 6.141}, "minus_measured": {"volume": 0.83, "a": 0.209, "c": 0.013}, "volume_above_measured_percent": 3.5}, {"method": "vdW-DF-cx", "program": "VASP 6.6.1", "values": {"volume": 23.1, "a": 12.687, "c": 6.027}, "minus_measured": {"volume": -0.33, "a": 0.014, "c": -0.101}, "volume_above_measured_percent": -1.4}, {"method": "vdW-DF2", "program": "VASP 6.6.1", "values": {"volume": 26.57, "a": 13.213, "c": 6.391}, "minus_measured": {"volume": 3.14, "a": 0.54, "c": 0.263}, "volume_above_measured_percent": 13.4}, {"method": "vdW-DF3-opt2", "program": "VASP 6.6.1", "values": {"volume": 23.46, "a": 12.746, "c": 6.066}, "minus_measured": {"volume": 0.03, "a": 0.073, "c": -0.062}, "volume_above_measured_percent": 0.1}], "meta-GGAs": [{"method": "LAK", "program": "VASP 6.6.1", "values": {"volume": 25.47, "a": 12.973, "c": 6.356}, "minus_measured": {"volume": 2.04, "a": 0.3, "c": 0.228}, "volume_above_measured_percent": 8.7}, {"method": "MS2", "program": "VASP 6.6.1", "values": {"volume": 23.87, "a": 12.761, "c": 6.156}, "minus_measured": {"volume": 0.44, "a": 0.088, "c": 0.028}, "volume_above_measured_percent": 1.9}, {"method": "OFR2", "program": "VASP 6.6.1", "values": {"volume": 23.4, "a": 12.7, "c": 6.095}, "minus_measured": {"volume": -0.03, "a": 0.027, "c": -0.033}, "volume_above_measured_percent": -0.1}, {"method": "revTPSS", "program": "VASP 6.6.1", "values": {"volume": 23.71, "a": 12.779, "c": 6.098}, "minus_measured": {"volume": 0.28, "a": 0.106, "c": -0.03}, "volume_above_measured_percent": 1.2}, {"method": "r²SCAN", "program": "our DFT code", "values": {"volume": 24.15, "a": 12.782, "c": 6.21}, "minus_measured": {"volume": 0.72, "a": 0.109, "c": 0.082}, "volume_above_measured_percent": 3.1, "vCPU_hours": 0.94, "longest_run": "Our DFT code, r²SCAN single point with band energies (42 atoms, 12 k-points, bands at 35 k-points): 57 s on 16 vCPUs (AMD EPYC)"}, {"method": "r²SCAN", "program": "VASP 6.6.1", "values": {"volume": 24.2, "a": 12.801, "c": 6.202}, "minus_measured": {"volume": 0.77, "a": 0.128, "c": 0.074}, "volume_above_measured_percent": 3.3}, {"method": "r²SCAN", "program": "ABINIT 10.8.3", "values": {"volume": 24.2, "a": 12.799, "c": 6.204}, "minus_measured": {"volume": 0.77, "a": 0.126, "c": 0.076}, "volume_above_measured_percent": 3.3}, {"method": "r²SCAN+D3", "program": "our DFT code", "values": {"volume": 23.4, "a": 12.674, "c": 6.118}, "minus_measured": {"volume": -0.03, "a": 0.001, "c": -0.01}, "volume_above_measured_percent": -0.1, "vCPU_hours": 1.2, "longest_run": "Our DFT code, r²SCAN+D3 single point with band energies (42 atoms, 12 k-points, bands at 35 k-points): 72 s on 16 vCPUs (AMD EPYC)"}, {"method": "r²SCAN+D4", "program": "our DFT code", "values": {"volume": 23.87, "a": 12.751, "c": 6.165}, "minus_measured": {"volume": 0.44, "a": 0.078, "c": 0.037}, "volume_above_measured_percent": 1.8, "vCPU_hours": 0.79, "longest_run": "Our DFT code, r²SCAN+D4 single point (42 atoms, 54 k-points): 38 s on 16 vCPUs (AMD EPYC)"}, {"method": "r²SCAN+rVV10", "program": "our DFT code", "values": {"volume": 23.38, "a": 12.678, "c": 6.11}, "minus_measured": {"volume": -0.05, "a": 0.005, "c": -0.018}, "volume_above_measured_percent": -0.2, "vCPU_hours": 1.5, "longest_run": "Our DFT code, r²SCAN+rVV10 relaxation (42 atoms, 12 k-points, 7 steps): 2.2 min on 16 vCPUs (Intel Xeon)"}, {"method": "r²SCAN-L", "program": "VASP 6.6.1", "values": {"volume": 24.13, "a": 12.803, "c": 6.183}, "minus_measured": {"volume": 0.7, "a": 0.13, "c": 0.055}, "volume_above_measured_percent": 3.0}, {"method": "SCAN", "program": "VASP 6.6.1", "values": {"volume": 24.01, "a": 12.781, "c": 6.173}, "minus_measured": {"volume": 0.58, "a": 0.108, "c": 0.045}, "volume_above_measured_percent": 2.5}], "hybrid functionals": [{"method": "B3LYP", "program": "our DFT code", "values": {"volume": 26.61, "a": 13.119, "c": 6.493}, "minus_measured": {"volume": 3.18, "a": 0.446, "c": 0.365}, "volume_above_measured_percent": 13.5, "vCPU_hours": 3.2, "longest_run": "Our DFT code, B3LYP relaxation (42 atoms, 6 k-points, 8 steps): 3.2 min on 32 vCPUs (AMD EPYC)"}, {"method": "HSE06", "program": "our DFT code", "values": {"volume": 24.62, "a": 12.848, "c": 6.264}, "minus_measured": {"volume": 1.19, "a": 0.175, "c": 0.136}, "volume_above_measured_percent": 5.1, "vCPU_hours": 3.1, "longest_run": "Our DFT code, HSE06 relaxation (42 atoms, 6 k-points, 6 steps): 2.2 min on 32 vCPUs (AMD EPYC)"}, {"method": "HSE06", "program": "VASP 6.6.1", "values": {"volume": 24.35, "a": 12.808, "c": 6.235}, "minus_measured": {"volume": 0.92, "a": 0.135, "c": 0.107}, "volume_above_measured_percent": 3.9}, {"method": "HSE06+D3", "program": "our DFT code", "values": {"volume": 22.51, "a": 12.555, "c": 5.999}, "minus_measured": {"volume": -0.92, "a": -0.118, "c": -0.129}, "volume_above_measured_percent": -3.9, "vCPU_hours": 3.7, "longest_run": "Our DFT code, HSE06+D3 relaxation (42 atoms, 8 k-points, 7 steps): 3.4 min on 32 vCPUs (AMD EPYC)"}, {"method": "HSEsol", "program": "our DFT code", "values": {"volume": 23.2, "a": 12.65, "c": 6.088}, "minus_measured": {"volume": -0.23, "a": -0.023, "c": -0.04}, "volume_above_measured_percent": -1.0, "vCPU_hours": 11, "longest_run": "Our DFT code, HSEsol relaxation (42 atoms, 6 k-points, 7 steps): 16 min on 32 vCPUs (AMD EPYC)"}, {"method": "PBE0", "program": "our DFT code", "values": {"volume": 24.53, "a": 12.835, "c": 6.254}, "minus_measured": {"volume": 1.1, "a": 0.162, "c": 0.126}, "volume_above_measured_percent": 4.7, "vCPU_hours": 2.7, "longest_run": "Our DFT code, PBE0 relaxation (42 atoms, 6 k-points, 6 steps): 2.8 min on 32 vCPUs (AMD EPYC)"}, {"method": "r²SCAN0", "program": "our DFT code", "values": {"volume": 24.09, "a": 12.756, "c": 6.218}, "minus_measured": {"volume": 0.66, "a": 0.083, "c": 0.09}, "volume_above_measured_percent": 2.8, "vCPU_hours": 2.8, "longest_run": "Our DFT code, r²SCAN0 relaxation (42 atoms, 6 k-points, 6 steps): 2.1 min on 32 vCPUs (AMD EPYC)"}, {"method": "r²SCANh", "program": "our DFT code", "values": {"volume": 24.19, "a": 12.774, "c": 6.226}, "minus_measured": {"volume": 0.76, "a": 0.101, "c": 0.098}, "volume_above_measured_percent": 3.2, "vCPU_hours": 2.8, "longest_run": "Our DFT code, r²SCANh relaxation (42 atoms, 6 k-points, 5 steps): 2.8 min on 32 vCPUs (AMD EPYC)"}]}}